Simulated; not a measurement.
{"formula": "Ca(OH)2", "space_group": "P-3m1", "property": "formation and cohesive energy", "units": {"formation energy": "eV per atom", "cohesive energy": "eV per atom"}, "notes": ["A measured enthalpy of formation is usually for about 298 K, and from the elements in their standard states. It includes zero-point motion and the heat that the compound and its elements take up from 0 K, which a calculated formation energy leaves out.", "The measured volume is a single paper's, mostly at room temperature, and other papers' can differ from it by 1 or 2%.", "The starting structure is a measured one from the Crystallography Open Database, with 5 atoms in the primitive cell.", "A method without structure_from relaxed the crystal itself. Its time sums all of its runs on this crystal, with any search of magnetic orders. A method with structure_from starts from that ground state, whose runs its time leaves out, and so does one with relaxed_again_from, which then relaxes the crystal by its own method. Runs on elements and free atoms, which many crystals share, are mostly left out too. Machines differ, so like runs' times can differ severalfold. K-points are counted before symmetry."], "measured": [{"quantity": "enthalpy of formation", "value": -2.044, "conditions": "at 298 K, taken here to be of the form with space group P-3m1", "source": "quoted on the web site sci.rmutp.ac.th"}, {"quantity": "cohesive energy", "value": 4.35, "conditions": "as an enthalpy, which we made from the first enthalpy of formation above and the elements' measured enthalpies of atomisation at 298 K", "source": "for the elements, Cox et al., CODATA Key Values for Thermodynamics, 1989", "remark": "Vibrations, and the free atoms' spin–orbit coupling, usually put such a value below the cohesive energy that is calculated without them, most of all with light or with heavy elements."}], "calculated": {"learned potentials": [{"method": "MACE-MPA-0 (a learned potential that was trained on PBE), at its own relaxed structure and not DFT's", "program": "UPET 0.3.1; MACE 0.3.16; ASE 3.30", "values": {"formation energy": -1.849}, "minus_measured": {"formation energy": 0.195}, "vCPU_hours": 0.92, "longest_run": "The learned potentials MACE-MPA-0, PET-MAD, PET-OMat and PET-OMATPES, relaxation in each (36 atoms): 97 s on 4 vCPUs (AMD EPYC)", "time_is_shared_with": ["PET-MAD", "PET-OMATPES", "PET-OMat"]}, {"method": "PET-MAD (a learned potential that was trained on r²SCAN), at its own relaxed structure and not DFT's", "program": "UPET 0.3.1; MACE 0.3.16; ASE 3.30", "values": {"formation energy": -2.022}, "minus_measured": {"formation energy": 0.022}, "vCPU_hours": 0.92, "longest_run": "The learned potentials MACE-MPA-0, PET-MAD, PET-OMat and PET-OMATPES, relaxation in each (36 atoms): 97 s on 4 vCPUs (AMD EPYC)", "time_is_shared_with": ["PET-OMATPES", "PET-OMat", "MACE-MPA-0"]}, {"method": "PET-OMat (a learned potential that was trained on PBE), at its own relaxed structure and not DFT's", "program": "UPET 0.3.1; MACE 0.3.16; ASE 3.30", "values": {"formation energy": -1.888}, "minus_measured": {"formation energy": 0.156}, "vCPU_hours": 0.92, "longest_run": "The learned potentials MACE-MPA-0, PET-MAD, PET-OMat and PET-OMATPES, relaxation in each (36 atoms): 97 s on 4 vCPUs (AMD EPYC)", "time_is_shared_with": ["PET-MAD", "PET-OMATPES", "MACE-MPA-0"]}, {"method": "PET-OMATPES (a learned potential that was trained on r²SCAN), at its own relaxed structure and not DFT's", "program": "UPET 0.3.1; MACE 0.3.16; ASE 3.30", "values": {"formation energy": -1.998}, "minus_measured": {"formation energy": 0.046}, "vCPU_hours": 0.92, "longest_run": "The learned potentials MACE-MPA-0, PET-MAD, PET-OMat and PET-OMATPES, relaxation in each (36 atoms): 97 s on 4 vCPUs (AMD EPYC)", "time_is_shared_with": ["PET-MAD", "PET-OMat", "MACE-MPA-0"]}], "the local density approximation": [{"method": "LDA", "program": "our DFT code", "notes": ["Its PAW files were made for PBE, and in tests two programs' LDA formation energies typically differed by 0.01 eV per atom, and by 0.02 in oxides."], "values": {"formation energy": -2.16}, "minus_measured": {"formation energy": -0.116}, "volume_above_measured_percent": -10.7, "vCPU_hours": 0.013, "longest_run": "Our DFT code, LDA relaxation (5 atoms, 240 k-points, 10 steps): 5 s on 4 vCPUs (Intel Xeon)"}], "GGAs": [{"method": "BLYP", "program": "our DFT code", "values": {"formation energy": -1.938}, "minus_measured": {"formation energy": 0.106}, "volume_above_measured_percent": 10.1, "vCPU_hours": 0.021, "longest_run": "Our DFT code, BLYP relaxation (5 atoms, 240 k-points, 13 steps): 7 s on 4 vCPUs (Intel Xeon)"}, {"method": "PBE", "program": "VASP 6.6.1", "values": {"formation energy": -1.887}, "minus_measured": {"formation energy": 0.157}, "volume_above_measured_percent": 3.6}, {"method": "PBE", "program": "our DFT code", "values": {"formation energy": -1.885}, "minus_measured": {"formation energy": 0.159}, "volume_above_measured_percent": 3.8, "vCPU_hours": 0.012, "longest_run": "Our DFT code, PBE relaxation (5 atoms, 240 k-points, 10 steps): 5 s on 4 vCPUs (Intel Xeon)"}, {"method": "PBEsol", "program": "our DFT code", "values": {"formation energy": -1.95}, "minus_measured": {"formation energy": 0.094}, "volume_above_measured_percent": -4.4, "vCPU_hours": 0.014, "longest_run": "Our DFT code, PBEsol relaxation (5 atoms, 240 k-points, 11 steps): 5 s on 4 vCPUs (Intel Xeon)"}, {"method": "PBEsol", "program": "VASP 6.6.1", "values": {"formation energy": -1.954}, "minus_measured": {"formation energy": 0.09}, "volume_above_measured_percent": -4.5}, {"method": "revPBE", "program": "our DFT code", "values": {"formation energy": -1.771}, "minus_measured": {"formation energy": 0.273}, "volume_above_measured_percent": 17.5, "vCPU_hours": 0.026, "longest_run": "Our DFT code, revPBE relaxation (5 atoms, 240 k-points, 20 steps): 11 s on 4 vCPUs (Intel Xeon)"}, {"method": "RPBE", "program": "our DFT code", "caution": "Some of these results are doubtful; see the notes after them.", "values": {"formation energy": -1.771}, "minus_measured": {"formation energy": 0.273}, "volume_above_measured_percent": 22.2, "vCPU_hours": 0.024, "longest_run": "Our DFT code, RPBE relaxation (5 atoms, 240 k-points, 20 steps): 11 s on 4 vCPUs (Intel Xeon)", "notes_on_the_results": {"notes": ["Its layers, chains or molecules are all but unbound in this functional, so its volume probably depends on where the relaxation stopped."]}}], "GGAs with dispersion forces": [{"method": "BEEF-vdW", "program": "VASP 6.6.1", "values": {"formation energy": -1.901}, "minus_measured": {"formation energy": 0.143}, "volume_above_measured_percent": 10.8}, {"method": "optB86b-vdW", "program": "VASP 6.6.1", "values": {"formation energy": -1.983}, "minus_measured": {"formation energy": 0.061}, "volume_above_measured_percent": -2.7}, {"method": "optB88-vdW", "program": "VASP 6.6.1", "values": {"formation energy": -2.033}, "minus_measured": {"formation energy": 0.011}, "volume_above_measured_percent": -2.1}, {"method": "PBE+D3", "program": "our DFT code", "values": {"formation energy": -1.952}, "minus_measured": {"formation energy": 0.092}, "volume_above_measured_percent": -2.9, "vCPU_hours": 0.013, "longest_run": "Our DFT code, PBE+D3 relaxation (5 atoms, 240 k-points, 9 steps): 4 s on 4 vCPUs (Intel Xeon)"}, {"method": "rev-vdW-DF2", "program": "VASP 6.6.1", "values": {"formation energy": -1.976}, "minus_measured": {"formation energy": 0.068}, "volume_above_measured_percent": -2.1}, {"method": "revPBE+D3", "program": "our DFT code", "values": {"formation energy": -1.9}, "minus_measured": {"formation energy": 0.144}, "volume_above_measured_percent": -3.1, "vCPU_hours": 0.016, "longest_run": "Our DFT code, revPBE+D3 relaxation (5 atoms, 240 k-points, 10 steps): 5 s on 4 vCPUs (Intel Xeon)"}, {"method": "rVV10", "program": "VASP 6.6.1", "values": {"formation energy": -2.011}, "minus_measured": {"formation energy": 0.033}, "volume_above_measured_percent": -1.8}, {"method": "vdW-DF-cx", "program": "VASP 6.6.1", "values": {"formation energy": -1.94}, "minus_measured": {"formation energy": 0.104}, "volume_above_measured_percent": -3.1}, {"method": "vdW-DF2", "program": "VASP 6.6.1", "values": {"formation energy": -2.051}, "minus_measured": {"formation energy": -0.007}, "volume_above_measured_percent": 5.0}, {"method": "vdW-DF3-opt2", "program": "VASP 6.6.1", "values": {"formation energy": -2.006}, "minus_measured": {"formation energy": 0.038}, "volume_above_measured_percent": -3.3}, {"method": "BEEF-vdW, with its ensemble's spread", "program": "VASP 6.6.1", "relaxed_again_from": "r²SCAN+rVV10", "uncertainty_of_the_calculation": {"formation energy": 0.17}, "values": {"formation energy": -1.901}, "minus_measured": {"formation energy": 0.143}}], "meta-GGAs": [{"method": "LAK", "program": "VASP 6.6.1", "values": {"formation energy": -2.056}, "minus_measured": {"formation energy": -0.012}, "volume_above_measured_percent": -1.4}, {"method": "MS2", "program": "VASP 6.6.1", "values": {"formation energy": -1.892}, "minus_measured": {"formation energy": 0.152}, "volume_above_measured_percent": -1.0}, {"method": "revTPSS", "program": "VASP 6.6.1", "notes": ["In our tests this functional took one or more elements, which it isn't run on, to energies that seem too low by over 0.1 eV per atom. A compound could do the same."], "values": {"formation energy": -1.799}, "minus_measured": {"formation energy": 0.245}, "volume_above_measured_percent": 0.7}, {"method": "r²SCAN", "program": "our DFT code", "values": {"formation energy": -2.018, "cohesive energy": 4.5}, "minus_measured": {"formation energy": 0.026, "cohesive energy": 0.15}, "volume_above_measured_percent": -1.8, "vCPU_hours": 0.019, "longest_run": "Our DFT code, r²SCAN relaxation (5 atoms, 240 k-points, 10 steps): 7 s on 4 vCPUs (Intel Xeon)"}, {"method": "r²SCAN", "program": "VASP 6.6.1", "values": {"formation energy": -2.02, "cohesive energy": 4.49}, "minus_measured": {"formation energy": 0.024, "cohesive energy": 0.14}, "volume_above_measured_percent": -2.1}, {"method": "r²SCAN", "program": "ABINIT 10.8.3", "notes": ["With this program's PAW files, the formation energies of some oxides, nitrides and fluorides lay 0.04 to 0.07 eV per atom from another program's in tests."], "values": {"formation energy": -2.01}, "minus_measured": {"formation energy": 0.034}, "volume_above_measured_percent": -1.8}, {"method": "r²SCAN+D3", "program": "our DFT code", "values": {"formation energy": -2.054}, "minus_measured": {"formation energy": -0.01}, "volume_above_measured_percent": -4.1, "vCPU_hours": 0.021, "longest_run": "Our DFT code, r²SCAN+D3 relaxation (5 atoms, 240 k-points, 11 steps): 8 s on 4 vCPUs (Intel Xeon)"}, {"method": "r²SCAN+D4", "program": "our DFT code", "values": {"formation energy": -2.042}, "minus_measured": {"formation energy": 0.002}, "volume_above_measured_percent": -3.2, "vCPU_hours": 0.022, "longest_run": "Our DFT code, r²SCAN+D4 relaxation (5 atoms, 240 k-points, 10 steps): 8 s on 4 vCPUs (Intel Xeon)"}, {"method": "r²SCAN+rVV10", "program": "our DFT code", "values": {"formation energy": -2.052, "cohesive energy": 4.57}, "minus_measured": {"formation energy": -0.008, "cohesive energy": 0.22}, "volume_above_measured_percent": -4.2, "vCPU_hours": 0.032, "longest_run": "Our DFT code, r²SCAN+rVV10 relaxation (5 atoms, 240 k-points, 10 steps): 13 s on 4 vCPUs (Intel Xeon)"}, {"method": "SCAN", "program": "VASP 6.6.1", "values": {"formation energy": -2.036}, "minus_measured": {"formation energy": 0.008}, "volume_above_measured_percent": -3.3}], "hybrid functionals": [{"method": "B3LYP", "program": "our DFT code", "values": {"formation energy": -2.028}, "minus_measured": {"formation energy": 0.016}, "volume_above_measured_percent": 6.0, "vCPU_hours": 0.34, "longest_run": "Our DFT code, B3LYP relaxation (5 atoms, 72 k-points, 9 steps): 69 s on 16 vCPUs (Intel Xeon)"}, {"method": "HSE06", "program": "our DFT code", "values": {"formation energy": -1.943}, "minus_measured": {"formation energy": 0.101}, "volume_above_measured_percent": 2.1, "vCPU_hours": 0.13, "longest_run": "Our DFT code, HSE06 relaxation (5 atoms, 72 k-points, 6 steps): 20 s on 16 vCPUs (Intel Xeon)"}, {"method": "HSE06", "program": "VASP 6.6.1", "values": {"formation energy": -1.946}, "minus_measured": {"formation energy": 0.098}, "volume_above_measured_percent": 1.8}, {"method": "HSE06+D3", "program": "our DFT code", "values": {"formation energy": -2.009}, "minus_measured": {"formation energy": 0.035}, "volume_above_measured_percent": -4.9, "vCPU_hours": 0.13, "longest_run": "Our DFT code, r²SCAN+rVV10 relaxation (5 atoms, 240 k-points, 10 steps): 13 s on 4 vCPUs (Intel Xeon)"}, {"method": "HSEsol", "program": "our DFT code", "values": {"formation energy": -2.003}, "minus_measured": {"formation energy": 0.041}, "volume_above_measured_percent": -4.2, "vCPU_hours": 0.26, "longest_run": "Our DFT code, HSEsol relaxation (5 atoms, 72 k-points, 7 steps): 50 s on 16 vCPUs (Intel Xeon)"}, {"method": "PBE0", "program": "our DFT code", "values": {"formation energy": -1.952}, "minus_measured": {"formation energy": 0.092}, "volume_above_measured_percent": 1.8, "vCPU_hours": 0.1, "longest_run": "Our DFT code, PBE0 relaxation (5 atoms, 72 k-points, 6 steps): 15 s on 16 vCPUs (Intel Xeon)"}, {"method": "r²SCAN0", "program": "our DFT code", "values": {"formation energy": -2.042}, "minus_measured": {"formation energy": 0.002}, "volume_above_measured_percent": -2.1, "vCPU_hours": 0.13, "longest_run": "Our DFT code, r²SCAN0 relaxation (5 atoms, 72 k-points, 7 steps): 18 s on 16 vCPUs (Intel Xeon)"}, {"method": "r²SCANh", "program": "our DFT code", "values": {"formation energy": -2.028}, "minus_measured": {"formation energy": 0.016}, "volume_above_measured_percent": -1.9, "vCPU_hours": 0.096, "longest_run": "Our DFT code, r²SCANh relaxation (5 atoms, 72 k-points, 5 steps): 13 s on 16 vCPUs (Intel Xeon)"}], "the RPA": [{"method": "RPA", "program": "VASP 6.6.1", "structure_from": "r²SCAN+rVV10", "uncertainty_of_the_calculation": {"formation energy": 0.03, "cohesive energy": 0.05}, "notes": ["The RPA's orbitals, r²SCAN's and not PBEsol's, were chosen here partly because they matched measured energies and volumes slightly better, in tests that may have included this crystal."], "values": {"formation energy": -2.02, "cohesive energy": 4.24}, "minus_measured": {"formation energy": 0.02, "cohesive energy": -0.11}}], "quantum Monte Carlo and coupled clusters": [{"method": "AFQMC", "program": "Our DFT code; VASP 6.6.1", "structure_from": "r²SCAN+rVV10", "uncertainty_of_the_calculation": {"cohesive energy": 0.06}, "notes": ["Our DFT code calculated the energy by auxiliary-field quantum Monte Carlo (AFQMC) for the structure that r²SCAN+rVV10 relaxed, in a supercell of 15 atoms at one k-point, with a basis made from PBEsol's orbitals. VASP carried it to the infinite crystal by the random-phase approximation (RPA) on Hartree–Fock orbitals."], "values": {"cohesive energy": 4.46}, "minus_measured": {"cohesive energy": 0.11}}, {"method": "diffusion Monte Carlo", "program": "QMCPACK 4.4.0; Quantum ESPRESSO 7.5", "structure_from": "r²SCAN+rVV10", "uncertainty_of_the_calculation": {"cohesive energy": 0.08}, "values": {"cohesive energy": 4.47}, "minus_measured": {"cohesive energy": 0.12}}]}, "without_a_value": [{"methods": ["AM05 in VASP"], "why": "It ran, and gave no value of this that we count. Its report says: Elemental O couldn't be calculated in AM05, so there is no formation energy."}, {"methods": ["r²SCAN-L in VASP"], "why": "Our set-up doesn't run it."}, {"methods": ["OFR2 in VASP"], "why": "Our set-up doesn't run it."}]}